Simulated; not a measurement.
{"formula": "KF", "space_group": "Fm-3m", "property": "heat capacity and entropy", "units": {"heat capacity": "J/(K·mol of atoms)", "standard entropy": "J/(K·mol of atoms)"}, "notes": ["A measured heat capacity is at constant pressure, and so tends to lie above one at constant volume. It also includes any share of the spins and of the conduction electrons.", "A measured entropy includes any share of the spins and of the conduction electrons, and what expansion adds, which a value at a fixed volume leaves out.", "The starting structure is a measured one from the Crystallography Open Database, with 2 atoms in the primitive cell.", "A method without structure_from relaxed the crystal itself. Its time sums all of its runs on this crystal, with any search of magnetic orders. A method with structure_from starts from that ground state, whose runs its time leaves out, and so does one with relaxed_again_from, which then relaxes the crystal by its own method. Runs on elements and free atoms, which many crystals share, are mostly left out too. Machines differ, so like runs' times can differ severalfold. K-points are counted before symmetry."], "measured": [{"quantity": "heat capacity", "value": 24.5, "conditions": "at 300 K", "source": "quoted by Nath et al., arXiv:1603.06924, 2016"}, {"quantity": "standard entropy", "value": 33.3, "conditions": "at 298 K", "source": "quoted by the CRC Handbook of Chemistry and Physics, 2000"}], "calculated": {"learned potentials": [{"method": "PET-MAD", "program": "the learned potential PET-MAD", "relaxed_again_from": "r²SCAN", "calculation": "harmonic phonons in a learned potential", "qualified_as": {"heat capacity": "harmonic, at constant volume, on a structure that the potential relaxed and DFT didn't, at 298 K", "standard entropy": "harmonic, on a structure that the potential relaxed and DFT didn't, at 298 K"}, "values": {"heat capacity": 23.5, "standard entropy": 32.0}, "minus_measured": {"heat capacity": -1.0, "standard entropy": -1.3}, "vCPU_hours": 0.026, "longest_run": "phonopy, phonon spectrum and thermal properties from given force constants (2 atoms): 2 s on 4 vCPUs (AMD EPYC)"}, {"method": "PET-MAD, quasi-harmonic to first order, at constant pressure, on a structure that the potential relaxed and DFT didn't, at 300 K", "program": "the learned potential PET-MAD", "relaxed_again_from": "r²SCAN", "calculation": "quasi-harmonic phonons in a learned potential", "values": {"heat capacity": 24.3}, "minus_measured": {"heat capacity": -0.2}, "vCPU_hours": 0.048, "longest_run": "The learned potential PET-MAD, relaxation, and quasi-harmonic phonons in supercells (2-atom unit cell): 32 s on 4 vCPUs (AMD EPYC)"}, {"method": "PET-OMAD", "program": "the learned potential PET-OMAD", "relaxed_again_from": "r²SCAN", "calculation": "harmonic phonons in a learned potential", "qualified_as": {"heat capacity": "harmonic, at constant volume, on a structure that the potential relaxed and DFT didn't, at 298 K", "standard entropy": "harmonic, on a structure that the potential relaxed and DFT didn't, at 298 K"}, "values": {"heat capacity": 23.7, "standard entropy": 34.4}, "minus_measured": {"heat capacity": -0.8, "standard entropy": 1.1}, "vCPU_hours": 0.019, "longest_run": "phonopy, phonon spectrum and thermal properties from given force constants (2 atoms): 2 s on 4 vCPUs (AMD EPYC)"}, {"method": "PET-OMAD, quasi-harmonic to first order, at constant pressure, on a structure that the potential relaxed and DFT didn't, at 300 K", "program": "the learned potential PET-OMAD", "relaxed_again_from": "r²SCAN", "calculation": "quasi-harmonic phonons in a learned potential", "values": {"heat capacity": 25.1}, "minus_measured": {"heat capacity": 0.6}, "vCPU_hours": 0.036, "longest_run": "The learned potential PET-OMAD, relaxation, and quasi-harmonic phonons in supercells (2-atom unit cell): 23 s on 4 vCPUs (AMD EPYC)"}, {"method": "PET-OMat", "program": "the learned potential PET-OMat", "relaxed_again_from": "r²SCAN", "calculation": "harmonic phonons in a learned potential", "qualified_as": {"heat capacity": "harmonic, at constant volume, on a structure that the potential relaxed and DFT didn't, at 298 K", "standard entropy": "harmonic, on a structure that the potential relaxed and DFT didn't, at 298 K"}, "values": {"heat capacity": 23.7, "standard entropy": 34.6}, "minus_measured": {"heat capacity": -0.8, "standard entropy": 1.3}, "vCPU_hours": 0.02, "longest_run": "phonopy, phonon spectrum and thermal properties from given force constants (2 atoms): 2 s on 4 vCPUs (AMD EPYC)"}, {"method": "PET-OMat, quasi-harmonic to first order, at constant pressure, on a structure that the potential relaxed and DFT didn't, at 300 K", "program": "the learned potential PET-OMat", "relaxed_again_from": "r²SCAN", "calculation": "quasi-harmonic phonons in a learned potential", "values": {"heat capacity": 25.2}, "minus_measured": {"heat capacity": 0.7}, "vCPU_hours": 0.037, "longest_run": "The learned potential PET-OMat, relaxation, and quasi-harmonic phonons in supercells (2-atom unit cell): 25 s on 4 vCPUs (AMD EPYC)"}], "GGAs": [{"method": "PBEsol, quasi-harmonic to first order, at constant pressure, with the electrons' part, if any, at 300 K, on the crystal relaxed again in that", "program": "The DFT code; the learned potential PET-OMAD; the learned potential PET-MAD; the learned potential PET-OMat", "relaxed_again_from": "r²SCAN", "calculation": "quasi-harmonic phonons", "notes": ["Learned potentials only chose its wavevectors and screened its stability."], "values": {"heat capacity": 25.0}, "minus_measured": {"heat capacity": 0.5}, "vCPU_hours": 0.18, "longest_run": "PBEsol single point (8 atoms, 60 k-points): 5 s on 4 vCPUs (Intel Xeon)"}], "meta-GGAs": [{"method": "r²SCAN, quasi-harmonic to first order, at constant pressure, with the electrons' part, if any, at 300 K", "program": "The DFT code; the learned potential PET-OMAD; the learned potential PET-MAD; the learned potential PET-OMat", "structure_from": "r²SCAN", "calculation": "quasi-harmonic phonons", "notes": ["Learned potentials only chose its wavevectors and screened its stability."], "values": {"heat capacity": 24.6}, "minus_measured": {"heat capacity": 0.1}, "vCPU_hours": 0.29, "longest_run": "r²SCAN single point (8 atoms, 72 k-points): 17 s on 4 vCPUs (Intel Xeon)"}]}}